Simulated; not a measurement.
{"formula": "Sr3Cr2O8", "space_group": "R-3m", "property": "cell", "units": {"volume": "Å³ per atom", "a": "Å", "c": "Å"}, "notes": ["The measured volume is a single paper's, mostly at room temperature, and other papers' can differ from it by 1 or 2%.", "A calculated cell leaves out zero-point and thermal expansion, unless its method names them.", "The starting structure is a measured one from the Crystallography Open Database, with 13 atoms in the primitive cell.", "The ground states with a U are in r²SCAN+U (U = 1 eV on Cr) and PBE+U (U = 2.8 eV on Cr).", "Each ground state has the lowest of a few collinear magnetic orders, which needn't be the real crystal's.", "A method without structure_from relaxed the crystal itself. Its time sums all of its runs on this crystal, with any search of magnetic orders. A method with structure_from starts from that ground state, whose runs its time leaves out, and so does one with relaxed_again_from, which then relaxes the crystal by its own method. Runs on elements and free atoms, which many crystals share, are mostly left out too. Machines differ, so like runs' times can differ severalfold. K-points are counted before symmetry."], "notes_on_several_methods": [{"methods": ["LDA", "BLYP", "PBE", "PBEsol", "revPBE", "RPBE", "PBE+D3", "revPBE+D3", "r²SCAN", "r²SCAN+D3", "r²SCAN+D4", "r²SCAN+rVV10"], "note": "The ground state's runs didn't search the filling of the open d or f shell, so a state of lower energy, perhaps with a gap, may have been missed."}], "measured": [{"quantity": "volume", "value": 13.89, "conditions": "at an unlisted temperature", "source": "Cuno and Müller-Buschbaum, Zeitschrift für anorganische und allgemeine Chemie, 1989; COD 2002131"}, {"quantity": "a", "value": 5.562, "conditions": "at an unlisted temperature", "source": "Cuno and Müller-Buschbaum, Zeitschrift für anorganische und allgemeine Chemie, 1989; COD 2002131"}, {"quantity": "c", "value": 20.221, "conditions": "at an unlisted temperature", "source": "Cuno and Müller-Buschbaum, Zeitschrift für anorganische und allgemeine Chemie, 1989; COD 2002131"}], "calculated": {"the local density approximation": [{"method": "LDA", "program": "dft", "values": {"volume": 12.99, "a": 5.422, "c": 19.898}, "minus_measured": {"volume": -0.9, "a": -0.14, "c": -0.323}, "volume_above_measured_percent": -6.5, "magnetic_order": "ferromagnetic", "vCPU_hours": 1.6, "longest_run": "LDA relaxation (13 atoms, 240 k-points, spin-polarised, 9 steps): 78 s on 16 vCPUs (AMD EPYC)"}], "GGAs": [{"method": "BLYP", "program": "dft", "values": {"volume": 14.79, "a": 5.717, "c": 20.377}, "minus_measured": {"volume": 0.9, "a": 0.155, "c": 0.156}, "volume_above_measured_percent": 6.5, "magnetic_order": "ferromagnetic", "vCPU_hours": 2.5, "longest_run": "BLYP relaxation (13 atoms, 200 k-points, spin-polarised, 11 steps): 2.0 min on 16 vCPUs (Intel Xeon)"}, {"method": "PBE", "program": "dft", "values": {"volume": 14.26, "a": 5.628, "c": 20.274}, "minus_measured": {"volume": 0.37, "a": 0.066, "c": 0.053}, "volume_above_measured_percent": 2.7, "magnetic_order": "ferromagnetic", "vCPU_hours": 1.4, "longest_run": "PBE relaxation (13 atoms, 240 k-points, spin-polarised, 8 steps): 54 s on 16 vCPUs (AMD EPYC)"}, {"method": "PBEsol", "program": "dft", "values": {"volume": 13.55, "a": 5.513, "c": 20.074}, "minus_measured": {"volume": -0.34, "a": -0.049, "c": -0.147}, "volume_above_measured_percent": -2.5, "magnetic_order": "ferromagnetic", "vCPU_hours": 2.4, "longest_run": "PBEsol relaxation (13 atoms, 240 k-points, spin-polarised, 11 steps): 2.7 min on 16 vCPUs (Intel Xeon)"}, {"method": "revPBE", "program": "dft", "values": {"volume": 14.76, "a": 5.706, "c": 20.414}, "minus_measured": {"volume": 0.87, "a": 0.144, "c": 0.193}, "volume_above_measured_percent": 6.3, "magnetic_order": "ferromagnetic", "vCPU_hours": 2.5, "longest_run": "revPBE relaxation (13 atoms, 200 k-points, spin-polarised, 10 steps): 3.4 min on 16 vCPUs (AMD EPYC)"}, {"method": "RPBE", "program": "dft", "values": {"volume": 14.94, "a": 5.734, "c": 20.464}, "minus_measured": {"volume": 1.05, "a": 0.172, "c": 0.243}, "volume_above_measured_percent": 7.6, "magnetic_order": "ferromagnetic", "vCPU_hours": 2.6, "longest_run": "RPBE relaxation (13 atoms, 200 k-points, spin-polarised, 12 steps): 2.4 min on 16 vCPUs (Intel Xeon)"}], "GGAs with dispersion forces": [{"method": "PBE+D3", "program": "dft", "values": {"volume": 13.89, "a": 5.565, "c": 20.195}, "minus_measured": {"volume": 0.0, "a": 0.003, "c": -0.026}, "volume_above_measured_percent": 0.0, "magnetic_order": "ferromagnetic", "vCPU_hours": 1.9, "longest_run": "PBE+D3 relaxation (13 atoms, 245 k-points, spin-polarised, 6 steps): 64 s on 16 vCPUs (AMD EPYC)"}, {"method": "revPBE+D3", "program": "dft", "values": {"volume": 14.02, "a": 5.585, "c": 20.237}, "minus_measured": {"volume": 0.13, "a": 0.023, "c": 0.016}, "volume_above_measured_percent": 0.9, "magnetic_order": "ferromagnetic", "vCPU_hours": 1.6, "longest_run": "revPBE+D3 relaxation (13 atoms, 525 k-points, spin-polarised, 2 steps): 54 s on 16 vCPUs (Intel Xeon)"}], "meta-GGAs": [{"method": "r²SCAN", "program": "dft", "values": {"volume": 13.84, "a": 5.558, "c": 20.175}, "minus_measured": {"volume": -0.05, "a": -0.004, "c": -0.046}, "volume_above_measured_percent": -0.4, "magnetic_order": "ferromagnetic, undecided", "vCPU_hours": 15, "longest_run": "r²SCAN relaxation (26 atoms, 120 k-points, spin-polarised, 10 steps): 10 min on 16 vCPUs (Intel Xeon)"}, {"method": "r²SCAN+D3", "program": "dft", "values": {"volume": 13.68, "a": 5.53, "c": 20.137}, "minus_measured": {"volume": -0.21, "a": -0.032, "c": -0.084}, "volume_above_measured_percent": -1.6, "magnetic_order": "ferromagnetic, undecided", "vCPU_hours": 26, "longest_run": "r²SCAN+D3 relaxation (26 atoms, 392 k-points, spin-polarised, 9 steps): 18 min on 16 vCPUs (Intel Xeon)"}, {"method": "r²SCAN+D4", "program": "dft", "values": {"volume": 13.76, "a": 5.547, "c": 20.134}, "minus_measured": {"volume": -0.13, "a": -0.015, "c": -0.087}, "volume_above_measured_percent": -1.0, "magnetic_order": "ferromagnetic, undecided", "vCPU_hours": 23, "longest_run": "r²SCAN+D4 relaxation (26 atoms, 60 k-points, spin-polarised, 10 steps): 14 min on 16 vCPUs (Intel Xeon)"}, {"method": "r²SCAN+rVV10", "program": "dft", "values": {"volume": 13.64, "a": 5.521, "c": 20.145}, "minus_measured": {"volume": -0.25, "a": -0.041, "c": -0.076}, "volume_above_measured_percent": -1.8, "magnetic_order": "ferromagnetic, undecided", "vCPU_hours": 16, "longest_run": "r²SCAN+rVV10 relaxation (13 atoms, 567 k-points, spin-polarised, 2 steps): 7.0 min on 16 vCPUs (Intel Xeon)"}], "functionals with a Hubbard U": [{"method": "PBE+U", "program": "dft", "values": {"volume": 14.3}, "minus_measured": {"volume": 0.41}, "volume_above_measured_percent": 3.0, "magnetic_order": "ferromagnetic", "vCPU_hours": 4.0, "longest_run": "PBE+U relaxation (13 atoms, 128 k-points, spin-polarised, 15 steps): 3.0 min on 16 vCPUs (AMD EPYC)"}, {"method": "r²SCAN+U", "program": "dft", "values": {"volume": 13.84}, "minus_measured": {"volume": -0.05}, "volume_above_measured_percent": -0.4, "magnetic_order": "ferromagnetic", "vCPU_hours": 4.8, "longest_run": "r²SCAN+U single point (52 atoms, 24 k-points, spin-polarised, light settings): 3.0 min on 16 vCPUs (AMD EPYC)"}], "hybrid functionals": [{"method": "B3LYP", "program": "dft", "values": {"volume": 14.33}, "minus_measured": {"volume": 0.44}, "volume_above_measured_percent": 3.2, "magnetic_order": "ferromagnetic", "vCPU_hours": 185, "longest_run": "B3LYP relaxation (13 atoms, 98 k-points, spin-polarised, 17 steps): 2.6 h on 16 vCPUs (AMD EPYC)"}, {"method": "HSE06", "program": "dft", "values": {"volume": 13.9}, "minus_measured": {"volume": 0.01}, "volume_above_measured_percent": 0.0, "magnetic_order": "ferromagnetic", "vCPU_hours": 174, "longest_run": "HSE06 relaxation (13 atoms, 98 k-points, spin-polarised, 12 steps): 1.8 h on 16 vCPUs (AMD EPYC)"}, {"method": "HSE06+D3", "program": "dft", "values": {"volume": 13.44}, "minus_measured": {"volume": -0.45}, "volume_above_measured_percent": -3.2, "magnetic_order": "ferromagnetic", "vCPU_hours": 157, "longest_run": "HSE06+D3 relaxation (13 atoms, 98 k-points, spin-polarised, 14 steps): 2.0 h on 16 vCPUs (AMD EPYC)"}, {"method": "HSEsol", "program": "dft", "values": {"volume": 13.4}, "minus_measured": {"volume": -0.49}, "volume_above_measured_percent": -3.5, "magnetic_order": "ferromagnetic", "vCPU_hours": 183, "longest_run": "HSEsol relaxation (13 atoms, 98 k-points, spin-polarised, 13 steps): 2.5 h on 16 vCPUs (Intel Xeon)"}, {"method": "PBE0", "program": "dft", "values": {"volume": 13.88}, "minus_measured": {"volume": -0.01}, "volume_above_measured_percent": -0.1, "magnetic_order": "ferromagnetic", "vCPU_hours": 205, "longest_run": "PBE0 relaxation (13 atoms, 98 k-points, spin-polarised, 14 steps): 2.9 h on 16 vCPUs (Intel Xeon)"}, {"method": "r²SCAN0", "program": "dft", "values": {"volume": 13.63}, "minus_measured": {"volume": -0.26}, "volume_above_measured_percent": -1.9, "magnetic_order": "ferromagnetic", "vCPU_hours": 180, "longest_run": "r²SCAN0 relaxation (13 atoms, 98 k-points, spin-polarised, 14 steps): 2.1 h on 16 vCPUs (AMD EPYC)"}, {"method": "r²SCANh", "program": "dft", "values": {"volume": 13.76}, "minus_measured": {"volume": -0.13}, "volume_above_measured_percent": -1.0, "magnetic_order": "ferromagnetic", "vCPU_hours": 181, "longest_run": "r²SCANh relaxation (26 atoms, 32 k-points, spin-polarised, 10 steps): 2.6 h on 16 vCPUs (Intel Xeon)"}]}, "notes_on_the_results": {"notes_on_several_methods": [{"methods": ["PBE+U", "r²SCAN+U", "B3LYP", "HSE06", "HSE06+D3", "HSEsol", "PBE0", "r²SCAN0", "r²SCANh"], "note": "Its relaxed structure has space group C2."}]}}